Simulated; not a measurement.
{"formula": "FeGe", "space_group": "P2_13", "property": "magnetic order and moments", "units": {"net spin moment": "μB per formula unit", "spin moment of Fe": "μB"}, "notes": ["A real order can be non-collinear, or repeat over a longer distance than any of the few arrangements that are calculated.", "A measured moment includes the orbital part, which a calculation without spin–orbit coupling leaves out.", "An ordered moment that is measured by neutrons includes the orbital part, and in an antiferromagnet is lowered by zero-point fluctuations of the spins, while a calculated one is the spin within a sphere.", "An atom's calculated moment is the spin within a sphere whose radius is about 0.4 of its shortest bond. That isn't what is measured: in an ionic crystal it leaves out part of the ion's spin, a tenth in one test. So no difference from a measured moment is worked out.", "The measured volume is a single paper's, mostly at room temperature, and other papers' can differ from it by 1 or 2%.", "A hybrid's magnetic order is among a few collinear orders from r²SCAN's search.", "A ground state's net spin moment is of the spins alone.", "A ground state's spin moment of Fe is of the spin within an atomic sphere.", "A ground state's magnetic order is among collinear orders.", "The starting structure is a measured one from the Crystallography Open Database, with 8 atoms in the primitive cell.", "Each ground state has the lowest of a few collinear magnetic orders, which needn't be the real crystal's.", "A method without structure_from relaxed the crystal itself. Its time sums all of its runs on this crystal, with any search of magnetic orders. A method with structure_from starts from that ground state, whose runs its time leaves out, and so does one with relaxed_again_from, which then relaxes the crystal by its own method. Runs on elements and free atoms, which many crystals share, are mostly left out too. Machines differ, so like runs' times can differ severalfold. K-points are counted before symmetry."], "measured": [{"quantity": "magnetic order", "value": "ferromagnetic", "conditions": "twisted into a long helix of about 700 Å, at 5 K, by small-angle neutron scattering, on a polycrystal", "source": "Siegfried et al., arXiv:1609.08358, 2016"}, {"quantity": "net moment", "value": 1, "conditions": "on a bulk sample", "source": "quoted by Zhang et al., Scientific Reports, 2017"}, {"quantity": "ordered moment of Fe", "value": 1, "source": "quoted by Guritanu et al., arXiv:cond-mat/0702341, 2007"}], "calculated": {"the local density approximation": [{"method": "LDA", "program": "our DFT code", "values": {"magnetic order": "none", "net spin moment": 0.0, "spin moment of Fe": 0.0}, "minus_measured": {"net spin moment": -1.0}, "volume_above_measured_percent": -9.4, "vCPU_hours": 1.1, "longest_run": "Our DFT code, LDA single point (8 atoms, 432 k-points, spin-polarised, light settings): 70 s on 4 vCPUs (AMD EPYC)"}], "GGAs": [{"method": "AM05", "program": "VASP 6.6.1", "values": {"magnetic order": "ferromagnetic", "net spin moment": 1.01, "spin moment of Fe": 1.08}, "minus_measured": {"net spin moment": 0.01}, "volume_above_measured_percent": -6.4}, {"method": "BLYP", "program": "our DFT code", "qualified_as": {"magnetic order": "undecided"}, "values": {"magnetic order": "ferromagnetic", "net spin moment": 1.1, "spin moment of Fe": 1.21}, "minus_measured": {"net spin moment": 0.1}, "volume_above_measured_percent": 5.4, "vCPU_hours": 2.3, "longest_run": "Our DFT code, BLYP single point (16 atoms, 216 k-points, spin-polarised, light settings): 2.1 min on 16 vCPUs (AMD EPYC)"}, {"method": "PBE", "program": "our DFT code", "values": {"magnetic order": "ferromagnetic", "net spin moment": 1.05, "spin moment of Fe": 1.15}, "minus_measured": {"net spin moment": 0.05}, "volume_above_measured_percent": -1.6, "vCPU_hours": 2.9, "longest_run": "Our DFT code, PBE single point (16 atoms, 216 k-points, spin-polarised, light settings): 4.7 min on 16 vCPUs (Intel Xeon)"}, {"method": "PBEsol", "program": "our DFT code", "values": {"magnetic order": "ferromagnetic", "net spin moment": 1.02, "spin moment of Fe": 1.09}, "minus_measured": {"net spin moment": 0.02}, "volume_above_measured_percent": -5.8, "vCPU_hours": 4.0, "longest_run": "Our DFT code, PBEsol single point (16 atoms, 216 k-points, spin-polarised, light settings): 2.9 min on 16 vCPUs (Intel Xeon)"}, {"method": "revPBE", "program": "our DFT code", "values": {"magnetic order": "ferromagnetic", "net spin moment": 1.08, "spin moment of Fe": 1.2}, "minus_measured": {"net spin moment": 0.08}, "volume_above_measured_percent": 0.2, "vCPU_hours": 3.8, "longest_run": "Our DFT code, revPBE single point (16 atoms, 216 k-points, spin-polarised, light settings): 3.5 min on 16 vCPUs (AMD EPYC)"}, {"method": "RPBE", "program": "our DFT code", "values": {"magnetic order": "ferromagnetic", "net spin moment": 1.1, "spin moment of Fe": 1.23}, "minus_measured": {"net spin moment": 0.1}, "volume_above_measured_percent": 0.9, "vCPU_hours": 3.5, "longest_run": "Our DFT code, RPBE single point (16 atoms, 216 k-points, spin-polarised, light settings): 3.2 min on 16 vCPUs (Intel Xeon)"}], "GGAs with dispersion forces": [{"method": "BEEF-vdW", "program": "VASP 6.6.1", "values": {"magnetic order": "ferromagnetic", "net spin moment": 1.15, "spin moment of Fe": 1.3}, "minus_measured": {"net spin moment": 0.15}, "volume_above_measured_percent": -0.2}, {"method": "optB86b-vdW", "program": "VASP 6.6.1", "values": {"magnetic order": "ferromagnetic", "net spin moment": 1.03, "spin moment of Fe": 1.13}, "minus_measured": {"net spin moment": 0.03}, "volume_above_measured_percent": -3.8}, {"method": "optB88-vdW", "program": "VASP 6.6.1", "values": {"magnetic order": "ferromagnetic", "net spin moment": 1.04, "spin moment of Fe": 1.14}, "minus_measured": {"net spin moment": 0.04}, "volume_above_measured_percent": -1.4}, {"method": "PBE+D3", "program": "our DFT code", "values": {"magnetic order": "ferromagnetic", "net spin moment": 1.03, "spin moment of Fe": 1.12}, "minus_measured": {"net spin moment": 0.03}, "volume_above_measured_percent": -4.8, "vCPU_hours": 1.5, "longest_run": "Our DFT code, PBE+D3 single point (16 atoms, 6×6×6 k-mesh, spin-polarised, light settings): 66 s on 4 vCPUs (AMD EPYC)"}, {"method": "rev-vdW-DF2", "program": "VASP 6.6.1", "values": {"magnetic order": "ferromagnetic", "net spin moment": 1.03, "spin moment of Fe": 1.12}, "minus_measured": {"net spin moment": 0.03}, "volume_above_measured_percent": -3.4}, {"method": "revPBE+D3", "program": "our DFT code", "values": {"magnetic order": "ferromagnetic", "net spin moment": 1.03, "spin moment of Fe": 1.12}, "minus_measured": {"net spin moment": 0.03}, "volume_above_measured_percent": -6.1, "vCPU_hours": 2.5, "longest_run": "Our DFT code, revPBE+D3 single point (16 atoms, 216 k-points, spin-polarised, light settings): 2.1 min on 16 vCPUs (AMD EPYC)"}, {"method": "rVV10", "program": "VASP 6.6.1", "values": {"magnetic order": "ferromagnetic", "net spin moment": 1.04, "spin moment of Fe": 1.15}, "minus_measured": {"net spin moment": 0.04}, "volume_above_measured_percent": 0.6}, {"method": "vdW-DF-cx", "program": "VASP 6.6.1", "values": {"magnetic order": "ferromagnetic", "net spin moment": 1.03, "spin moment of Fe": 1.11}, "minus_measured": {"net spin moment": 0.03}, "volume_above_measured_percent": -5.2}, {"method": "vdW-DF2", "program": "VASP 6.6.1", "qualified_as": {"magnetic order": "undecided", "net spin moment": "in its own antiferromagnetic order"}, "values": {"magnetic order": "antiferromagnetic", "net spin moment": 0.0, "spin moment of Fe": 1.67}, "minus_measured": {"net spin moment": -1.0}, "volume_above_measured_percent": 11.3, "notes_on_the_results": {"notes": ["Its relaxed structure has space group P2_1."]}}, {"method": "vdW-DF3-opt2", "program": "VASP 6.6.1", "values": {"magnetic order": "ferromagnetic", "net spin moment": 1.03, "spin moment of Fe": 1.12}, "minus_measured": {"net spin moment": 0.03}, "volume_above_measured_percent": -3.8}], "meta-GGAs": [{"method": "LAK", "program": "VASP 6.6.1", "qualified_as": {"net spin moment": "in its own antiferromagnetic order"}, "values": {"magnetic order": "antiferromagnetic", "net spin moment": 0.0, "spin moment of Fe": 2.82}, "minus_measured": {"net spin moment": -1.0}, "volume_above_measured_percent": 10.6}, {"method": "MS2", "program": "VASP 6.6.1", "qualified_as": {"net spin moment": "in its own antiferromagnetic order"}, "values": {"magnetic order": "antiferromagnetic", "net spin moment": 0.0, "spin moment of Fe": 0.77}, "minus_measured": {"net spin moment": -1.0}, "volume_above_measured_percent": -5.8}, {"method": "OFR2", "program": "VASP 6.6.1", "values": {"magnetic order": "ferromagnetic", "net spin moment": 1.05, "spin moment of Fe": 1.17}, "minus_measured": {"net spin moment": 0.05}, "volume_above_measured_percent": -5.2}, {"method": "revTPSS", "program": "VASP 6.6.1", "values": {"magnetic order": "ferromagnetic", "net spin moment": 1.04, "spin moment of Fe": 1.15}, "minus_measured": {"net spin moment": 0.04}, "volume_above_measured_percent": -6.0}, {"method": "r²SCAN", "program": "our DFT code", "qualified_as": {"net spin moment": "in its own antiferromagnetic order"}, "notes": ["In our tests r²SCAN made most magnetic metals' net moments too large, a few by over half. A weak moment can be several times too large, and even a large one may not be real."], "values": {"magnetic order": "antiferromagnetic", "net spin moment": 0.0, "spin moment of Fe": 2.26}, "minus_measured": {"net spin moment": -1.0}, "volume_above_measured_percent": 2.2, "vCPU_hours": 3.4, "longest_run": "Our DFT code, r²SCAN relaxation (16 atoms, 180 k-points, spin-polarised, 8 steps): 70 s on 16 vCPUs (AMD EPYC)"}, {"method": "r²SCAN", "program": "VASP 6.6.1", "qualified_as": {"net spin moment": "in its own antiferromagnetic order"}, "notes": ["In our tests r²SCAN made most magnetic metals' net moments too large, a few by over half. A weak moment can be several times too large, and even a large one may not be real."], "values": {"magnetic order": "antiferromagnetic", "net spin moment": 0.0, "spin moment of Fe": 2.27}, "minus_measured": {"net spin moment": -1.0}, "volume_above_measured_percent": 2.2}, {"method": "r²SCAN+D3", "program": "our DFT code", "qualified_as": {"net spin moment": "in its own antiferromagnetic order"}, "notes": ["In our tests, without D3, r²SCAN made most magnetic metals' net moments too large, a few by over half. A weak moment can be several times too large, and even a large one may not be real."], "values": {"magnetic order": "antiferromagnetic", "net spin moment": 0.0, "spin moment of Fe": 1.96}, "minus_measured": {"net spin moment": -1.0}, "volume_above_measured_percent": -2.3, "vCPU_hours": 3.7, "longest_run": "Our DFT code, r²SCAN+D3 single point with band energies (16 atoms, 432 k-points, bands at 304 k-points, spin-polarised): 3.7 min on 16 vCPUs (AMD EPYC)"}, {"method": "r²SCAN+D4", "program": "our DFT code", "qualified_as": {"magnetic order": "undecided", "net spin moment": "in its own antiferromagnetic order"}, "notes": ["In our tests, without D4, r²SCAN made most magnetic metals' net moments too large, a few by over half. A weak moment can be several times too large, and even a large one may not be real."], "values": {"magnetic order": "antiferromagnetic", "net spin moment": 0.0, "spin moment of Fe": 1.98}, "minus_measured": {"net spin moment": -1.0}, "volume_above_measured_percent": -1.6, "vCPU_hours": 4.6, "longest_run": "Our DFT code, r²SCAN+D4 single point with band energies (16 atoms, 432 k-points, bands at 304 k-points, spin-polarised): 5.2 min on 16 vCPUs (AMD EPYC)"}, {"method": "r²SCAN+rVV10", "program": "our DFT code", "qualified_as": {"magnetic order": "undecided", "net spin moment": "in its own antiferromagnetic order"}, "notes": ["In our tests, without rVV10, r²SCAN made most magnetic metals' net moments too large, a few by over half. A weak moment can be several times too large, and even a large one may not be real."], "values": {"magnetic order": "antiferromagnetic", "net spin moment": 0.0, "spin moment of Fe": 1.98}, "minus_measured": {"net spin moment": -1.0}, "volume_above_measured_percent": -1.7, "vCPU_hours": 4.1, "longest_run": "Our DFT code, r²SCAN+rVV10 single point with band energies (16 atoms, 432 k-points, bands at 304 k-points, spin-polarised): 3.1 min on 16 vCPUs (AMD EPYC)"}], "hybrid functionals": [{"method": "B3LYP", "program": "our DFT code", "qualified_as": {"magnetic order": "undecided", "net spin moment": "in its own antiferromagnetic order"}, "notes": ["In a magnetic alloy or element, B3LYP has several states of the d orbitals, and one of lower symmetry may lie below this one. In our tests in HSE06 one did in four of eight such metals, by 0.04 to 0.21 eV per atom. Opposed spins can themselves lower the symmetry and reach such a state, so the difference between the two orders may be off by as much."], "values": {"magnetic order": "antiferromagnetic", "net spin moment": 0.0, "spin moment of Fe": 2.75}, "minus_measured": {"net spin moment": -1.0}, "volume_above_measured_percent": 12.9, "vCPU_hours": 21, "longest_run": "Our DFT code, B3LYP relaxation (8 atoms, 108 k-points, spin-polarised, 5 steps): 17 min on 16 vCPUs (AMD EPYC)"}, {"method": "HSE06", "program": "our DFT code", "qualified_as": {"magnetic order": "undecided", "net spin moment": "in its own antiferromagnetic order"}, "notes": ["In a magnetic alloy or element, HSE06 has several states of the d orbitals, and one of lower symmetry may lie below this one. In our tests in HSE06 one did in four of eight such metals, by 0.04 to 0.21 eV per atom. Opposed spins can themselves lower the symmetry and reach such a state, so the difference between the two orders may be off by as much."], "values": {"magnetic order": "antiferromagnetic", "net spin moment": 0.0, "spin moment of Fe": 2.89}, "minus_measured": {"net spin moment": -1.0}, "volume_above_measured_percent": 8.3, "vCPU_hours": 11, "longest_run": "Our DFT code, HSE06 relaxation (8 atoms, 108 k-points, spin-polarised, 7 steps): 15 min on 16 vCPUs (AMD EPYC)"}, {"method": "HSE06+D3", "program": "our DFT code", "qualified_as": {"magnetic order": "undecided"}, "notes": ["In a magnetic alloy or element, HSE06+D3 has several states of the d orbitals, and one of lower symmetry may lie below this one. In our tests in HSE06 one did in four of eight such metals, by 0.04 to 0.21 eV per atom. Opposed spins can themselves lower the symmetry and reach such a state, so the difference between the two orders may be off by as much."], "values": {"magnetic order": "ferromagnetic", "net spin moment": 2.31, "spin moment of Fe": 2.67}, "minus_measured": {"net spin moment": 1.31}, "volume_above_measured_percent": 2.1, "vCPU_hours": 46, "longest_run": "Our DFT code, HSE06+D3 relaxation (16 atoms, 64 k-points, spin-polarised, 7 steps): 55 min on 32 vCPUs (Intel Xeon)"}, {"method": "HSEsol", "program": "our DFT code", "qualified_as": {"magnetic order": "undecided", "net spin moment": "in its own antiferromagnetic order"}, "notes": ["In a magnetic alloy or element, HSEsol has several states of the d orbitals, and one of lower symmetry may lie below this one. In our tests in HSE06 one did in four of eight such metals, by 0.04 to 0.21 eV per atom. Opposed spins can themselves lower the symmetry and reach such a state, so the difference between the two orders may be off by as much."], "values": {"magnetic order": "antiferromagnetic", "net spin moment": 0.0, "spin moment of Fe": 2.77}, "minus_measured": {"net spin moment": -1.0}, "volume_above_measured_percent": 3.6, "vCPU_hours": 10, "longest_run": "Our DFT code, HSEsol relaxation (8 atoms, 108 k-points, spin-polarised, 5 steps): 9.8 min on 16 vCPUs (AMD EPYC)"}, {"method": "PBE0", "program": "our DFT code", "qualified_as": {"net spin moment": "in its own antiferromagnetic order"}, "notes": ["In a magnetic alloy or element, PBE0 has several states of the d orbitals, and one of lower symmetry may lie below this one. In our tests in HSE06 one did in four of eight such metals, by 0.04 to 0.21 eV per atom. Opposed spins can themselves lower the symmetry and reach such a state, so the difference between the two orders may be off by as much."], "values": {"magnetic order": "antiferromagnetic", "net spin moment": 0.0, "spin moment of Fe": 2.87}, "minus_measured": {"net spin moment": -1.0}, "volume_above_measured_percent": 7.6, "vCPU_hours": 13, "longest_run": "Our DFT code, PBE0 relaxation (8 atoms, 108 k-points, spin-polarised, 5 steps): 12 min on 16 vCPUs (AMD EPYC)"}, {"method": "r²SCAN0", "program": "our DFT code", "qualified_as": {"magnetic order": "its energy against the other sort of order wasn't established", "net spin moment": "in its own antiferromagnetic order"}, "values": {"magnetic order": "antiferromagnetic", "net spin moment": 0.0, "spin moment of Fe": 3.1}, "minus_measured": {"net spin moment": -1.0}, "volume_above_measured_percent": 9.1, "vCPU_hours": 16, "longest_run": "Our DFT code, r²SCAN0 relaxation (8 atoms, 108 k-points, spin-polarised, 10 steps): 25 min on 16 vCPUs (AMD EPYC)"}, {"method": "r²SCANh", "program": "our DFT code", "qualified_as": {"magnetic order": "undecided", "net spin moment": "in its own antiferromagnetic order"}, "notes": ["In a magnetic alloy or element, r²SCANh has several states of the d orbitals, and one of lower symmetry may lie below this one. In our tests in HSE06 one did in four of eight such metals, by 0.04 to 0.21 eV per atom. Opposed spins can themselves lower the symmetry and reach such a state, so the difference between the two orders may be off by as much."], "values": {"magnetic order": "antiferromagnetic", "net spin moment": 0.0, "spin moment of Fe": 2.72}, "minus_measured": {"net spin moment": -1.0}, "volume_above_measured_percent": 5.5, "vCPU_hours": 11, "longest_run": "Our DFT code, r²SCANh relaxation (8 atoms, 108 k-points, spin-polarised, 5 steps): 11 min on 16 vCPUs (AMD EPYC)"}]}, "without_a_value": [{"methods": ["SCAN in VASP"], "why": "Our set-up doesn't run it."}, {"methods": ["PBE+U in our DFT code"], "why": "Our set-up doesn't run it: PBE+U's Hubbard U and elements' energies were fitted to oxides, and don't hold in an alloy."}], "notes_on_the_results": {"notes_on_several_methods": [{"methods": ["LAK", "B3LYP", "HSE06", "HSEsol", "PBE0", "r²SCAN0", "r²SCANh"], "note": "Its relaxed structure has space group P2_12_12_1."}]}}